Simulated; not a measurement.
{"formula": "MgF2", "space_group": "P4_2/mnm", "property": "heat capacity and entropy", "units": {"heat capacity": "J/(K·mol of atoms)", "standard entropy": "J/(K·mol of atoms)"}, "notes": ["A measured heat capacity is at constant pressure, and so tends to lie above one at constant volume. It also includes any share of the spins and of the conduction electrons.", "A measured entropy includes any share of the spins and of the conduction electrons, and what expansion adds, which a value at a fixed volume leaves out.", "The starting structure is a measured one from the Crystallography Open Database, with 6 atoms in the primitive cell.", "A method without structure_from relaxed the crystal itself. Its time sums all of its runs on this crystal, with any search of magnetic orders. A method with structure_from starts from that ground state, whose runs its time leaves out, and so does one with relaxed_again_from, which then relaxes the crystal by its own method. Runs on elements and free atoms, which many crystals share, are mostly left out too. Machines differ, so like runs' times can differ severalfold. K-points are counted before symmetry."], "measured": [{"quantity": "heat capacity", "value": 20.53, "conditions": "at 298 K", "source": "quoted by the CRC Handbook of Chemistry and Physics, 2000"}, {"quantity": "standard entropy", "value": 19.07, "conditions": "at 298 K", "source": "quoted by the CRC Handbook of Chemistry and Physics, 2000"}], "calculated": {"learned potentials": [{"method": "PET-MAD", "program": "the learned potential PET-MAD", "relaxed_again_from": "r²SCAN", "calculation": "harmonic phonons in a learned potential", "qualified_as": {"heat capacity": "harmonic, at constant volume, on a structure that the potential relaxed and DFT didn't, at 298 K", "standard entropy": "harmonic, on a structure that the potential relaxed and DFT didn't, at 298 K"}, "values": {"heat capacity": 19.9, "standard entropy": 18.3}, "minus_measured": {"heat capacity": -0.6, "standard entropy": -0.8}, "vCPU_hours": 0.052, "longest_run": "phonopy, phonon spectrum and thermal properties from given force constants (6 atoms): 2 s on 4 vCPUs (AMD EPYC)"}, {"method": "PET-MAD, quasi-harmonic to first order, at constant pressure, on a structure that the potential relaxed and DFT didn't, at 300 K", "program": "the learned potential PET-MAD", "relaxed_again_from": "r²SCAN", "calculation": "quasi-harmonic phonons in a learned potential", "values": {"heat capacity": 20.3}, "minus_measured": {"heat capacity": -0.2}, "vCPU_hours": 0.15, "longest_run": "The learned potential PET-MAD, relaxation, and quasi-harmonic phonons in supercells (6-atom unit cell): 2.0 min on 4 vCPUs (AMD EPYC)"}, {"method": "PET-OMAD, quasi-harmonic to first order, at constant pressure, on a structure that the potential relaxed and DFT didn't, at 300 K", "program": "the learned potential PET-OMAD", "relaxed_again_from": "r²SCAN", "calculation": "quasi-harmonic phonons in a learned potential", "values": {"heat capacity": 20.8}, "minus_measured": {"heat capacity": 0.3}, "vCPU_hours": 0.12, "longest_run": "The learned potential PET-OMAD, relaxation, and quasi-harmonic phonons in supercells (6-atom unit cell): 94 s on 4 vCPUs (AMD EPYC)"}], "GGAs": [{"method": "PBEsol", "program": "dft", "relaxed_again_from": "r²SCAN", "calculation": "harmonic phonons", "qualified_as": {"heat capacity": "harmonic, at constant volume, at 298 K, on the crystal relaxed again in that", "standard entropy": "harmonic, at 298 K, on the crystal relaxed again in that"}, "values": {"heat capacity": 20.3, "standard entropy": 19.5}, "minus_measured": {"heat capacity": -0.2, "standard entropy": 0.4}, "vCPU_hours": 1.1, "longest_run": "PBEsol single point (48 atoms, 32 k-points): 29 s on 16 vCPUs (Intel Xeon)"}, {"method": "PBEsol, quasi-harmonic to first order, at constant pressure, with the electrons' part, if any, at 300 K, on the crystal relaxed again in that", "program": "The DFT code; the learned potential PET-OMAD; the learned potential PET-MAD; the learned potential PET-OMat", "relaxed_again_from": "r²SCAN", "calculation": "quasi-harmonic phonons", "notes": ["Learned potentials only chose its wavevectors and screened its stability."], "caution": "Some of these results are doubtful; see the notes after them.", "values": {"heat capacity": 20.7}, "minus_measured": {"heat capacity": 0.2}, "vCPU_hours": 0.76, "longest_run": "PBEsol single point (24 atoms, 36 k-points, 528 eV cutoff): 19 s on 4 vCPUs (Intel Xeon)", "notes_on_the_results": {"notes": ["In DFT the crystal is stable at the wavevectors that were calculated, near the volume that zero-point motion gives it. It is stable throughout the zone in the learned potentials PET-MAD and PET-OMat, on structures that the potentials relaxed and DFT didn't. But in the learned potential PET-OMAD, which relaxes the structure in place of DFT, the crystal has an imaginary mode of 36i cm⁻¹ at rest or under a slight strain."]}}], "meta-GGAs": [{"method": "r²SCAN", "program": "dft", "structure_from": "r²SCAN", "calculation": "harmonic phonons", "qualified_as": {"heat capacity": "harmonic, at constant volume, at 298 K", "standard entropy": "harmonic, at 298 K"}, "values": {"heat capacity": 20.0, "standard entropy": 18.7}, "minus_measured": {"heat capacity": -0.5, "standard entropy": -0.4}, "vCPU_hours": 2.6, "longest_run": "r²SCAN single point (48 atoms, 32 k-points): 89 s on 16 vCPUs (Intel Xeon)"}, {"method": "r²SCAN, quasi-harmonic to first order, at constant pressure, with the electrons' part, if any, at 300 K", "program": "The DFT code; the learned potential PET-OMAD; the learned potential PET-MAD; the learned potential PET-OMat", "structure_from": "r²SCAN", "calculation": "quasi-harmonic phonons", "notes": ["Learned potentials only chose its wavevectors and screened its stability."], "caution": "Some of these results are doubtful; see the notes after them.", "values": {"heat capacity": 20.4}, "minus_measured": {"heat capacity": -0.1}, "vCPU_hours": 1.1, "longest_run": "r²SCAN single point (24 atoms, 36 k-points, 532 eV cutoff): 36 s on 4 vCPUs (Intel Xeon)", "notes_on_the_results": {"notes": ["In DFT the crystal is stable at the wavevectors that were calculated, near the volume that zero-point motion gives it. It is stable throughout the zone in the learned potentials PET-MAD and PET-OMat, on structures that the potentials relaxed and DFT didn't. But in the learned potential PET-OMAD, which relaxes the structure in place of DFT, the crystal has an imaginary mode of 36i cm⁻¹ at rest or under a slight strain."]}}]}, "without_a_value": [{"methods": ["quasi-harmonic phonons in a learned potential (potential: PET-OMat), on r²SCAN"], "why": "It ran, and gave no value of this that we count. Its report says: Thermal expansion, quasi-harmonic to first order, in the learned potential PET-OMat, which learned PBE: not settled, since on a structure that the potential relaxed and DFT didn't, the crystal's phonons, averaged over its pulls and pushes, have an imaginary mode of 27i cm⁻¹ at q = (0.04, 0.04, 0.03), which has 99% of its kinetic energy on F. It may be unstable, or turn so under a slight strain, but a potential can also invent such a mode."}, {"methods": ["harmonic phonons in a learned potential (potential: PET-OMAD), on r²SCAN", "harmonic phonons in a learned potential (potential: PET-OMat), on r²SCAN"], "why": "It ran, and gave no value of this that we count. Its report says: The following don't count as values, since they need every mode to be real."}]}